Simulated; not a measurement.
{"formula": "BiI3", "space_group": "R-3", "property": "cell", "units": {"volume": "Å³ per atom", "a": "Å", "c": "Å"}, "notes": ["The measured volume is a single paper's, mostly at room temperature, and other papers' can differ from it by 1 or 2%.", "A calculated cell leaves out zero-point and thermal expansion, unless its method names them.", "The starting structure is a measured one from the Crystallography Open Database, with 8 atoms in the primitive cell.", "A method without structure_from relaxed the crystal itself. Its time sums all of its runs on this crystal, with any search of magnetic orders. A method with structure_from starts from that ground state, whose runs its time leaves out, and so does one with relaxed_again_from, which then relaxes the crystal by its own method. Runs on elements and free atoms, which many crystals share, are mostly left out too. Machines differ, so like runs' times can differ severalfold. K-points are counted before symmetry."], "caution": "Some of these results are doubtful; see the notes after them.", "measured": [{"quantity": "volume", "value": 42.23, "conditions": "at an unlisted temperature", "source": "Zeitschrift für Kristallographie 123, 67, 1966; COD 8104287"}, {"quantity": "a", "value": 7.516, "conditions": "at an unlisted temperature", "source": "Zeitschrift für Kristallographie 123, 67, 1966; COD 8104287"}, {"quantity": "c", "value": 20.718, "conditions": "at an unlisted temperature", "source": "Zeitschrift für Kristallographie 123, 67, 1966; COD 8104287"}], "calculated": {"the local density approximation": [{"method": "LDA", "program": "our DFT code", "values": {"volume": 39.67, "a": 7.408, "c": 20.034}, "minus_measured": {"volume": -2.56, "a": -0.108, "c": -0.684}, "volume_above_measured_percent": -6.1, "vCPU_hours": 0.083, "longest_run": "Our DFT code, LDA single point with band energies (8 atoms, 3×3×3 k-mesh, bands at 47 k-points): 19 s on 4 vCPUs (AMD EPYC)"}], "GGAs": [{"method": "AM05", "program": "VASP 6.6.1", "caution": "Some of these results are doubtful; see the notes after them.", "values": {"volume": 78.88}, "minus_measured": {"volume": 36.65}, "volume_above_measured_percent": 86.8}, {"method": "BLYP", "program": "our DFT code", "caution": "Some of these results are doubtful; see the notes after them.", "values": {"volume": 89.2}, "minus_measured": {"volume": 46.97}, "volume_above_measured_percent": 111.2, "vCPU_hours": 0.22, "longest_run": "Our DFT code, BLYP relaxation (8 atoms, 3×3×3 k-mesh, 27 steps): 80 s on 4 vCPUs (AMD EPYC)"}, {"method": "PBE", "program": "VASP 6.6.1", "caution": "Some of these results are doubtful; see the notes after them.", "values": {"volume": 51.91, "a": 7.836, "c": 23.428}, "minus_measured": {"volume": 9.68, "a": 0.32, "c": 2.71}, "volume_above_measured_percent": 22.9}, {"method": "PBE", "program": "our DFT code", "caution": "Some of these results are doubtful; see the notes after them.", "values": {"volume": 51.81, "a": 7.837, "c": 23.378}, "minus_measured": {"volume": 9.58, "a": 0.321, "c": 2.66}, "volume_above_measured_percent": 22.7, "vCPU_hours": 0.091, "longest_run": "Our DFT code, PBE relaxation (8 atoms, 3×3×3 k-mesh, 9 steps): 21 s on 4 vCPUs (AMD EPYC)"}, {"method": "PBEsol", "program": "our DFT code", "values": {"volume": 43.19, "a": 7.573, "c": 20.867}, "minus_measured": {"volume": 0.96, "a": 0.057, "c": 0.149}, "volume_above_measured_percent": 2.3, "vCPU_hours": 0.092, "longest_run": "Our DFT code, PBEsol relaxation (8 atoms, 3×3×3 k-mesh, 6 steps): 14 s on 4 vCPUs (AMD EPYC)"}, {"method": "PBEsol", "program": "VASP 6.6.1", "values": {"volume": 43.25, "a": 7.575, "c": 20.891}, "minus_measured": {"volume": 1.02, "a": 0.059, "c": 0.173}, "volume_above_measured_percent": 2.4}, {"method": "revPBE", "program": "our DFT code", "caution": "Some of these results are doubtful; see the notes after them.", "values": {"volume": 66.9, "a": 8.023, "c": 28.804}, "minus_measured": {"volume": 24.67, "a": 0.507, "c": 8.086}, "volume_above_measured_percent": 58.4, "vCPU_hours": 0.14, "longest_run": "Our DFT code, revPBE relaxation (8 atoms, 3×3×3 k-mesh, 17 steps): 33 s on 4 vCPUs (AMD EPYC)"}, {"method": "RPBE", "program": "our DFT code", "caution": "Some of these results are doubtful; see the notes after them.", "values": {"volume": 61.49, "a": 8.049, "c": 26.308}, "minus_measured": {"volume": 19.26, "a": 0.533, "c": 5.59}, "volume_above_measured_percent": 45.6, "vCPU_hours": 0.092, "longest_run": "Our DFT code, RPBE relaxation (8 atoms, 3×3×3 k-mesh, 11 steps): 21 s on 4 vCPUs (AMD EPYC)"}], "GGAs with dispersion forces": [{"method": "BEEF-vdW", "program": "VASP 6.6.1", "values": {"volume": 49.69, "a": 7.839, "c": 22.41}, "minus_measured": {"volume": 7.46, "a": 0.323, "c": 1.692}, "volume_above_measured_percent": 17.7}, {"method": "optB86b-vdW", "program": "VASP 6.6.1", "values": {"volume": 42.67, "a": 7.546, "c": 20.769}, "minus_measured": {"volume": 0.44, "a": 0.03, "c": 0.051}, "volume_above_measured_percent": 1.0}, {"method": "optB88-vdW", "program": "VASP 6.6.1", "values": {"volume": 43.43, "a": 7.597, "c": 20.852}, "minus_measured": {"volume": 1.2, "a": 0.081, "c": 0.134}, "volume_above_measured_percent": 2.8}, {"method": "PBE+D3", "program": "our DFT code", "values": {"volume": 42.16, "a": 7.525, "c": 20.632}, "minus_measured": {"volume": -0.07, "a": 0.009, "c": -0.086}, "volume_above_measured_percent": -0.2, "vCPU_hours": 0.079, "longest_run": "Our DFT code, PBE+D3 single point with band energies (8 atoms, 3×3×3 k-mesh, bands at 52 k-points): 11 s on 4 vCPUs (AMD EPYC)"}, {"method": "rev-vdW-DF2", "program": "VASP 6.6.1", "values": {"volume": 42.89, "a": 7.564, "c": 20.775}, "minus_measured": {"volume": 0.66, "a": 0.048, "c": 0.057}, "volume_above_measured_percent": 1.6}, {"method": "revPBE+D3", "program": "our DFT code", "values": {"volume": 40.98, "a": 7.457, "c": 20.425}, "minus_measured": {"volume": -1.25, "a": -0.059, "c": -0.293}, "volume_above_measured_percent": -3.0, "vCPU_hours": 0.079, "longest_run": "Our DFT code, revPBE+D3 single point with band energies (8 atoms, 3×3×3 k-mesh, bands at 48 k-points): 20 s on 4 vCPUs (AMD EPYC)"}, {"method": "rVV10", "program": "VASP 6.6.1", "values": {"volume": 43.33, "a": 7.622, "c": 20.669}, "minus_measured": {"volume": 1.1, "a": 0.106, "c": -0.049}, "volume_above_measured_percent": 2.6}, {"method": "vdW-DF-cx", "program": "VASP 6.6.1", "values": {"volume": 42.16, "a": 7.51, "c": 20.714}, "minus_measured": {"volume": -0.07, "a": -0.006, "c": -0.004}, "volume_above_measured_percent": -0.2}, {"method": "vdW-DF2", "program": "VASP 6.6.1", "values": {"volume": 48.31, "a": 7.889, "c": 21.513}, "minus_measured": {"volume": 6.08, "a": 0.373, "c": 0.795}, "volume_above_measured_percent": 14.4}, {"method": "vdW-DF3-opt2", "program": "VASP 6.6.1", "values": {"volume": 42.17, "a": 7.53, "c": 20.615}, "minus_measured": {"volume": -0.06, "a": 0.014, "c": -0.103}, "volume_above_measured_percent": -0.1}], "meta-GGAs": [{"method": "LAK", "program": "VASP 6.6.1", "values": {"volume": 46.67, "a": 7.798, "c": 21.273}, "minus_measured": {"volume": 4.44, "a": 0.282, "c": 0.555}, "volume_above_measured_percent": 10.5}, {"method": "MS2", "program": "VASP 6.6.1", "values": {"volume": 46.62, "a": 7.673, "c": 21.948}, "minus_measured": {"volume": 4.39, "a": 0.157, "c": 1.23}, "volume_above_measured_percent": 10.4}, {"method": "OFR2", "program": "VASP 6.6.1", "values": {"volume": 43.01, "a": 7.547, "c": 20.925}, "minus_measured": {"volume": 0.78, "a": 0.031, "c": 0.207}, "volume_above_measured_percent": 1.8}, {"method": "revTPSS", "program": "VASP 6.6.1", "caution": "Some of these results are doubtful; see the notes after them.", "values": {"volume": 56.74, "a": 7.751, "c": 26.176}, "minus_measured": {"volume": 14.51, "a": 0.235, "c": 5.458}, "volume_above_measured_percent": 34.4}, {"method": "r²SCAN", "program": "our DFT code", "values": {"volume": 46.47, "a": 7.702, "c": 21.708}, "minus_measured": {"volume": 4.24, "a": 0.186, "c": 0.99}, "volume_above_measured_percent": 10.0, "vCPU_hours": 0.11, "longest_run": "Our DFT code, r²SCAN single point (8 atoms, 3×3×3 k-mesh, spin-polarised): 21 s on 4 vCPUs (Intel Xeon)"}, {"method": "r²SCAN", "program": "VASP 6.6.1", "values": {"volume": 46.47, "a": 7.701, "c": 21.715}, "minus_measured": {"volume": 4.24, "a": 0.185, "c": 0.997}, "volume_above_measured_percent": 10.0}, {"method": "r²SCAN", "program": "ABINIT 10.8.3", "values": {"volume": 46.42, "a": 7.702, "c": 21.686}, "minus_measured": {"volume": 4.19, "a": 0.186, "c": 0.968}, "volume_above_measured_percent": 9.9}, {"method": "r²SCAN+D3", "program": "our DFT code", "values": {"volume": 43.58, "a": 7.584, "c": 20.999}, "minus_measured": {"volume": 1.35, "a": 0.068, "c": 0.281}, "volume_above_measured_percent": 3.2, "vCPU_hours": 0.1, "longest_run": "Our DFT code, r²SCAN+D3 relaxation (8 atoms, 3×3×3 k-mesh, 6 steps): 17 s on 4 vCPUs (AMD EPYC)"}, {"method": "r²SCAN+D4", "program": "our DFT code", "values": {"volume": 44.15, "a": 7.61, "c": 21.13}, "minus_measured": {"volume": 1.92, "a": 0.094, "c": 0.412}, "volume_above_measured_percent": 4.5, "vCPU_hours": 0.091, "longest_run": "Our DFT code, r²SCAN+D4 single point with band energies (8 atoms, 3×3×3 k-mesh, bands at 52 k-points): 15 s on 4 vCPUs (AMD EPYC)"}, {"method": "r²SCAN+rVV10", "program": "our DFT code", "values": {"volume": 42.92, "a": 7.55, "c": 20.871}, "minus_measured": {"volume": 0.69, "a": 0.034, "c": 0.153}, "volume_above_measured_percent": 1.6, "vCPU_hours": 0.14, "longest_run": "Our DFT code, r²SCAN+rVV10 single point (8 atoms, 3×3×3 k-mesh, spin-polarised): 22 s on 4 vCPUs (Intel Xeon)"}, {"method": "r²SCAN-L", "program": "VASP 6.6.1", "values": {"volume": 46.12, "a": 7.688, "c": 21.625}, "minus_measured": {"volume": 3.89, "a": 0.172, "c": 0.907}, "volume_above_measured_percent": 9.2}, {"method": "SCAN", "program": "VASP 6.6.1", "values": {"volume": 45.33, "a": 7.656, "c": 21.43}, "minus_measured": {"volume": 3.1, "a": 0.14, "c": 0.712}, "volume_above_measured_percent": 7.3}], "hybrid functionals": [{"method": "B3LYP", "program": "our DFT code", "caution": "Some of these results are doubtful; see the notes after them.", "values": {"volume": 80.02}, "minus_measured": {"volume": 37.79}, "volume_above_measured_percent": 89.5, "vCPU_hours": 1.2, "longest_run": "Our DFT code, B3LYP relaxation (8 atoms, 16 k-points, 20 steps): 2.4 min on 16 vCPUs (AMD EPYC)"}, {"method": "HSE06", "program": "our DFT code", "values": {"volume": 49.67, "a": 7.749, "c": 22.922}, "minus_measured": {"volume": 7.44, "a": 0.233, "c": 2.204}, "volume_above_measured_percent": 17.6, "vCPU_hours": 0.51, "longest_run": "Our DFT code, HSE06 relaxation (8 atoms, 16 k-points, 6 steps): 38 s on 16 vCPUs (AMD EPYC)"}, {"method": "HSE06+D3", "program": "our DFT code", "values": {"volume": 40.24, "a": 7.411, "c": 20.302}, "minus_measured": {"volume": -1.99, "a": -0.105, "c": -0.416}, "volume_above_measured_percent": -4.7, "vCPU_hours": 0.35, "longest_run": "Our DFT code, HSE06+D3 relaxation (8 atoms, 16 k-points, 6 steps): 28 s on 16 vCPUs (AMD EPYC)"}, {"method": "HSEsol", "program": "our DFT code", "values": {"volume": 43.83, "a": 7.576, "c": 21.163}, "minus_measured": {"volume": 1.6, "a": 0.06, "c": 0.445}, "volume_above_measured_percent": 3.8, "vCPU_hours": 1.0, "longest_run": "Our DFT code, HSEsol relaxation (8 atoms, 16 k-points, 7 steps): 2.3 min on 16 vCPUs (AMD EPYC)"}, {"method": "PBE0", "program": "our DFT code", "values": {"volume": 49.77, "a": 7.745, "c": 22.991}, "minus_measured": {"volume": 7.54, "a": 0.229, "c": 2.273}, "volume_above_measured_percent": 17.9, "vCPU_hours": 0.5, "longest_run": "Our DFT code, PBE0 relaxation (8 atoms, 16 k-points, 10 steps): 56 s on 16 vCPUs (AMD EPYC)"}, {"method": "r²SCAN0", "program": "our DFT code", "values": {"volume": 46.02, "a": 7.663, "c": 21.717}, "minus_measured": {"volume": 3.79, "a": 0.147, "c": 0.999}, "volume_above_measured_percent": 9.0, "vCPU_hours": 0.5, "longest_run": "Our DFT code, r²SCAN0 relaxation (8 atoms, 16 k-points, 4 steps): 53 s on 16 vCPUs (Intel Xeon)"}, {"method": "r²SCANh", "program": "our DFT code", "values": {"volume": 46.27, "a": 7.682, "c": 21.727}, "minus_measured": {"volume": 4.04, "a": 0.166, "c": 1.009}, "volume_above_measured_percent": 9.6, "vCPU_hours": 0.32, "longest_run": "Our DFT code, r²SCANh relaxation (8 atoms, 16 k-points, 4 steps): 24 s on 16 vCPUs (AMD EPYC)"}]}, "notes_on_the_results": {"notes_on_several_methods": [{"methods": ["AM05", "BLYP", "revPBE", "RPBE", "revTPSS", "B3LYP"], "note": "Its relaxation moved far from the starting structure, so its bonding may differ from the real crystal's."}, {"methods": ["AM05", "BLYP", "PBE", "revPBE", "RPBE", "revTPSS", "B3LYP"], "note": "Its layers, chains or molecules are all but unbound in this functional, so its volume probably depends on where the relaxation stopped."}]}}